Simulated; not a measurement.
{"formula": "MnI2", "space_group": "P-3m1", "property": "cell", "units": {"volume": "Å³ per atom", "a": "Å", "c": "Å"}, "notes": ["The measured volume is a single paper's, mostly at room temperature, and other papers' can differ from it by 1 or 2%.", "A calculated cell leaves out zero-point and thermal expansion, unless its method names them.", "The starting structure is a calculated one from the Materials Project, with 3 atoms in the primitive cell.", "The ground states with a U are in r²SCAN+U+rVV10 (U = 1.7 eV on Mn) and PBE+U (U = 3.9 eV on Mn).", "Each ground state has the lowest of a few collinear magnetic orders, which needn't be the real crystal's.", "A method without structure_from relaxed the crystal itself. Its time sums all of its runs on this crystal, with any search of magnetic orders. A method with structure_from starts from that ground state, whose runs its time leaves out, and so does one with relaxed_again_from, which then relaxes the crystal by its own method. Runs on elements and free atoms, which many crystals share, are mostly left out too. Machines differ, so like runs' times can differ severalfold. K-points are counted before symmetry."], "caution": "Some of these results are doubtful; see the notes after them.", "measured": [{"quantity": "volume", "value": 34.07, "conditions": "at an unlisted temperature", "source": "Wyckoff, Crystal Structures, volume 1, 1963; COD 9009110"}, {"quantity": "a", "value": 4.16, "conditions": "at an unlisted temperature", "source": "Wyckoff, Crystal Structures, volume 1, 1963; COD 9009110"}, {"quantity": "c", "value": 6.82, "conditions": "at an unlisted temperature", "source": "Wyckoff, Crystal Structures, volume 1, 1963; COD 9009110"}], "calculated": {"the local density approximation": [{"method": "LDA", "program": "our DFT code", "values": {"volume": 30.06, "a": 3.987, "c": 6.549}, "minus_measured": {"volume": -4.01, "a": -0.173, "c": -0.271}, "volume_above_measured_percent": -11.8, "magnetic_order": "antiferromagnetic", "vCPU_hours": 0.8, "longest_run": "Our DFT code, LDA relaxation (12 atoms, 144 k-points, spin-polarised, 2 steps): 41 s on 16 vCPUs (Intel Xeon)"}], "GGAs": [{"method": "BLYP", "program": "our DFT code", "caution": "Some of these results are doubtful; see the notes after them.", "values": {"volume": 65.41}, "minus_measured": {"volume": 31.34}, "volume_above_measured_percent": 92.0, "magnetic_order": "antiferromagnetic", "vCPU_hours": 0.9, "longest_run": "Our DFT code, BLYP relaxation (6 atoms, 144 k-points, spin-polarised, 15 steps): 71 s on 16 vCPUs (Intel Xeon)"}, {"method": "PBE", "program": "VASP 6.6.1", "values": {"volume": 38.6, "a": 4.156, "c": 7.743}, "minus_measured": {"volume": 4.53, "a": -0.004, "c": 0.923}, "volume_above_measured_percent": 13.3, "magnetic_order": "antiferromagnetic"}, {"method": "PBE", "program": "our DFT code", "values": {"volume": 38.65, "a": 4.152, "c": 7.765}, "minus_measured": {"volume": 4.58, "a": -0.008, "c": 0.945}, "volume_above_measured_percent": 13.4, "magnetic_order": "antiferromagnetic", "vCPU_hours": 0.63, "longest_run": "Our DFT code, PBE single point with band energies (12 atoms, 144 k-points, bands at 66 k-points, spin-polarised): 28 s on 16 vCPUs (Intel Xeon)"}, {"method": "PBEsol", "program": "our DFT code", "values": {"volume": 32.56, "a": 4.051, "c": 6.875}, "minus_measured": {"volume": -1.51, "a": -0.109, "c": 0.055}, "volume_above_measured_percent": -4.4, "magnetic_order": "antiferromagnetic", "vCPU_hours": 0.56, "longest_run": "Our DFT code, PBEsol single point with band energies (12 atoms, 144 k-points, bands at 33 k-points, spin-polarised): 34 s on 16 vCPUs (Intel Xeon)"}, {"method": "PBEsol", "program": "VASP 6.6.1", "values": {"volume": 32.63, "a": 4.052, "c": 6.884}, "minus_measured": {"volume": -1.44, "a": -0.108, "c": 0.064}, "volume_above_measured_percent": -4.2, "magnetic_order": "antiferromagnetic"}, {"method": "revPBE", "program": "our DFT code", "caution": "Some of these results are doubtful; see the notes after them.", "values": {"volume": 48.67, "a": 4.22, "c": 9.467}, "minus_measured": {"volume": 14.6, "a": 0.06, "c": 2.647}, "volume_above_measured_percent": 42.9, "magnetic_order": "antiferromagnetic", "vCPU_hours": 1.0, "longest_run": "Our DFT code, revPBE relaxation (12 atoms, 144 k-points, spin-polarised, 5 steps): 1.9 min on 16 vCPUs (Intel Xeon)"}, {"method": "RPBE", "program": "our DFT code", "caution": "Some of these results are doubtful; see the notes after them.", "values": {"volume": 44.99, "a": 4.241, "c": 8.663}, "minus_measured": {"volume": 10.92, "a": 0.081, "c": 1.843}, "volume_above_measured_percent": 32.0, "magnetic_order": "antiferromagnetic", "vCPU_hours": 0.58, "longest_run": "Our DFT code, RPBE relaxation (12 atoms, 144 k-points, spin-polarised, 4 steps): 29 s on 16 vCPUs (AMD EPYC)"}], "GGAs with dispersion forces": [{"method": "BEEF-vdW", "program": "VASP 6.6.1", "values": {"volume": 37.3, "a": 4.215, "c": 7.274}, "minus_measured": {"volume": 3.23, "a": 0.055, "c": 0.454}, "volume_above_measured_percent": 9.5, "magnetic_order": "antiferromagnetic"}, {"method": "optB86b-vdW", "program": "VASP 6.6.1", "values": {"volume": 32.76, "a": 4.095, "c": 6.765}, "minus_measured": {"volume": -1.31, "a": -0.065, "c": -0.055}, "volume_above_measured_percent": -3.9, "magnetic_order": "antiferromagnetic"}, {"method": "optB88-vdW", "program": "VASP 6.6.1", "values": {"volume": 33.43, "a": 4.129, "c": 6.794}, "minus_measured": {"volume": -0.64, "a": -0.031, "c": -0.026}, "volume_above_measured_percent": -1.9, "magnetic_order": "antiferromagnetic"}, {"method": "PBE+D3", "program": "our DFT code", "caution": "Some of these results are doubtful; see the notes after them.", "values": {"volume": 31.95, "a": 4.064, "c": 6.701}, "minus_measured": {"volume": -2.12, "a": -0.096, "c": -0.119}, "volume_above_measured_percent": -6.2, "magnetic_order": "antiferromagnetic", "vCPU_hours": 0.59, "longest_run": "Our DFT code, PBE+D3 relaxation (12 atoms, 144 k-points, spin-polarised, 2 steps): 46 s on 16 vCPUs (Intel Xeon)"}, {"method": "rev-vdW-DF2", "program": "VASP 6.6.1", "values": {"volume": 32.82, "a": 4.1, "c": 6.762}, "minus_measured": {"volume": -1.25, "a": -0.06, "c": -0.058}, "volume_above_measured_percent": -3.7, "magnetic_order": "antiferromagnetic"}, {"method": "revPBE+D3", "program": "our DFT code", "caution": "Some of these results are doubtful; see the notes after them.", "values": {"volume": 31.17, "a": 4.042, "c": 6.607}, "minus_measured": {"volume": -2.9, "a": -0.118, "c": -0.213}, "volume_above_measured_percent": -8.5, "magnetic_order": "antiferromagnetic", "vCPU_hours": 0.57, "longest_run": "Our DFT code, revPBE+D3 single point with band energies (12 atoms, 144 k-points, bands at 6 k-points, spin-polarised): 21 s on 16 vCPUs (Intel Xeon)"}, {"method": "rVV10", "program": "VASP 6.6.1", "values": {"volume": 33.6, "a": 4.152, "c": 6.75}, "minus_measured": {"volume": -0.47, "a": -0.008, "c": -0.07}, "volume_above_measured_percent": -1.4, "magnetic_order": "antiferromagnetic"}, {"method": "vdW-DF-cx", "program": "VASP 6.6.1", "values": {"volume": 32.31, "a": 4.073, "c": 6.746}, "minus_measured": {"volume": -1.76, "a": -0.087, "c": -0.074}, "volume_above_measured_percent": -5.2, "magnetic_order": "antiferromagnetic"}, {"method": "vdW-DF2", "program": "VASP 6.6.1", "values": {"volume": 37.14, "a": 4.281, "c": 7.018}, "minus_measured": {"volume": 3.07, "a": 0.121, "c": 0.198}, "volume_above_measured_percent": 9.0, "magnetic_order": "antiferromagnetic"}, {"method": "vdW-DF3-opt2", "program": "VASP 6.6.1", "values": {"volume": 32.37, "a": 4.087, "c": 6.712}, "minus_measured": {"volume": -1.7, "a": -0.073, "c": -0.108}, "volume_above_measured_percent": -5.0, "magnetic_order": "antiferromagnetic"}], "meta-GGAs": [{"method": "LAK", "program": "VASP 6.6.1", "values": {"volume": 36.16, "a": 4.23, "c": 7}, "minus_measured": {"volume": 2.09, "a": 0.07, "c": 0.18}, "volume_above_measured_percent": 6.1, "magnetic_order": "antiferromagnetic"}, {"method": "MS2", "program": "VASP 6.6.1", "values": {"volume": 35.34, "a": 4.12, "c": 7.212}, "minus_measured": {"volume": 1.27, "a": -0.04, "c": 0.392}, "volume_above_measured_percent": 3.7, "magnetic_order": "antiferromagnetic"}, {"method": "revTPSS", "program": "VASP 6.6.1", "caution": "Some of these results are doubtful; see the notes after them.", "values": {"volume": 42.36, "a": 4.116, "c": 8.662}, "minus_measured": {"volume": 8.29, "a": -0.044, "c": 1.842}, "volume_above_measured_percent": 24.3, "magnetic_order": "antiferromagnetic"}, {"method": "r²SCAN", "program": "our DFT code", "values": {"volume": 35.53, "a": 4.154, "c": 7.133}, "minus_measured": {"volume": 1.46, "a": -0.006, "c": 0.313}, "volume_above_measured_percent": 4.3, "magnetic_order": "antiferromagnetic", "vCPU_hours": 0.65, "longest_run": "Our DFT code, r²SCAN single point with band energies (12 atoms, 144 k-points, bands at 38 k-points, spin-polarised): 44 s on 16 vCPUs (Intel Xeon)"}, {"method": "r²SCAN", "program": "VASP 6.6.1", "values": {"volume": 35.56, "a": 4.155, "c": 7.135}, "minus_measured": {"volume": 1.49, "a": -0.005, "c": 0.315}, "volume_above_measured_percent": 4.4, "magnetic_order": "antiferromagnetic"}, {"method": "r²SCAN", "program": "ABINIT 10.8.3", "values": {"volume": 35.55, "a": 4.157, "c": 7.127}, "minus_measured": {"volume": 1.48, "a": -0.003, "c": 0.307}, "volume_above_measured_percent": 4.3, "magnetic_order": "antiferromagnetic"}, {"method": "r²SCAN+D3", "program": "our DFT code", "caution": "Some of these results are doubtful; see the notes after them.", "values": {"volume": 33.54, "a": 4.12, "c": 6.846}, "minus_measured": {"volume": -0.53, "a": -0.04, "c": 0.026}, "volume_above_measured_percent": -1.6, "magnetic_order": "antiferromagnetic", "vCPU_hours": 1.0, "longest_run": "Our DFT code, r²SCAN+D3 single point with band energies (12 atoms, 144 k-points, bands at 38 k-points, spin-polarised): 81 s on 16 vCPUs (Intel Xeon)"}, {"method": "r²SCAN+D4", "program": "our DFT code", "values": {"volume": 34.01, "a": 4.13, "c": 6.906}, "minus_measured": {"volume": -0.06, "a": -0.03, "c": 0.086}, "volume_above_measured_percent": -0.2, "magnetic_order": "antiferromagnetic", "vCPU_hours": 0.64, "longest_run": "Our DFT code, r²SCAN+D4 single point with band energies (12 atoms, 144 k-points, bands at 66 k-points, spin-polarised): 33 s on 16 vCPUs (AMD EPYC)"}, {"method": "r²SCAN+rVV10", "program": "our DFT code", "values": {"volume": 33.39, "a": 4.116, "c": 6.827}, "minus_measured": {"volume": -0.68, "a": -0.044, "c": 0.007}, "volume_above_measured_percent": -2.0, "magnetic_order": "antiferromagnetic", "vCPU_hours": 0.86, "longest_run": "Our DFT code, r²SCAN+rVV10 single point with band energies (12 atoms, 144 k-points, bands at 66 k-points, spin-polarised): 57 s on 16 vCPUs (Intel Xeon)"}, {"method": "SCAN", "program": "VASP 6.6.1", "values": {"volume": 34.91, "a": 4.142, "c": 7.05}, "minus_measured": {"volume": 0.84, "a": -0.018, "c": 0.23}, "volume_above_measured_percent": 2.5, "magnetic_order": "antiferromagnetic"}], "functionals with a Hubbard U": [{"method": "PBE+U", "program": "our DFT code", "values": {"volume": 40.25, "a": 4.224, "c": 7.816}, "minus_measured": {"volume": 6.18, "a": 0.064, "c": 0.996}, "volume_above_measured_percent": 18.1, "magnetic_order": "ferromagnetic, undecided", "vCPU_hours": 0.2, "longest_run": "Our DFT code, PBE+U single point (12 atoms, 36 k-points, spin-polarised, light settings): 14 s on 4 vCPUs (Intel Xeon)"}, {"method": "r²SCAN+U+rVV10", "program": "our DFT code", "values": {"volume": 33.91, "a": 4.144, "c": 6.843}, "minus_measured": {"volume": -0.16, "a": -0.016, "c": 0.023}, "volume_above_measured_percent": -0.5, "magnetic_order": "antiferromagnetic", "vCPU_hours": 0.24, "longest_run": "Our DFT code, r²SCAN+U+rVV10 single point with band energies (6 atoms, 225 k-points, bands at 20 k-points, spin-polarised): 13 s on 4 vCPUs (AMD EPYC)"}], "hybrid functionals": [{"method": "B3LYP", "program": "our DFT code", "caution": "Some of these results are doubtful; see the notes after them.", "values": {"volume": 59.52}, "minus_measured": {"volume": 25.45}, "volume_above_measured_percent": 74.7, "magnetic_order": "antiferromagnetic, undecided", "vCPU_hours": 14, "longest_run": "Our DFT code, B3LYP relaxation (12 atoms, 48 k-points, spin-polarised, 18 steps): 14 min on 32 vCPUs (Intel Xeon)"}, {"method": "HSE06", "program": "our DFT code", "values": {"volume": 38.3, "a": 4.17, "c": 7.632}, "minus_measured": {"volume": 4.23, "a": 0.01, "c": 0.812}, "volume_above_measured_percent": 12.4, "magnetic_order": "antiferromagnetic, undecided", "vCPU_hours": 9.5, "longest_run": "Our DFT code, HSE06 relaxation (12 atoms, 48 k-points, spin-polarised, 8 steps): 5.7 min on 32 vCPUs (Intel Xeon)"}, {"method": "HSE06+D3", "program": "our DFT code", "caution": "Some of these results are doubtful; see the notes after them.", "values": {"volume": 31.72, "a": 4.071, "c": 6.632}, "minus_measured": {"volume": -2.35, "a": -0.089, "c": -0.188}, "volume_above_measured_percent": -6.9, "magnetic_order": "antiferromagnetic", "vCPU_hours": 8.5, "longest_run": "Our DFT code, HSE06+D3 single point (12 atoms, 48 k-points, spin-polarised): 9.5 min on 32 vCPUs (Intel Xeon)"}, {"method": "HSEsol", "program": "our DFT code", "values": {"volume": 34.14, "a": 4.105, "c": 7.02}, "minus_measured": {"volume": 0.07, "a": -0.055, "c": 0.2}, "volume_above_measured_percent": 0.2, "magnetic_order": "antiferromagnetic", "vCPU_hours": 34, "longest_run": "Our DFT code, HSEsol relaxation (12 atoms, 48 k-points, spin-polarised, 7 steps): 43 min on 32 vCPUs (Intel Xeon)"}, {"method": "PBE0", "program": "our DFT code", "values": {"volume": 38.24, "a": 4.168, "c": 7.624}, "minus_measured": {"volume": 4.17, "a": 0.008, "c": 0.804}, "volume_above_measured_percent": 12.2, "magnetic_order": "antiferromagnetic, undecided", "vCPU_hours": 12, "longest_run": "Our DFT code, PBE0 relaxation (12 atoms, 48 k-points, spin-polarised, 10 steps): 9.1 min on 32 vCPUs (Intel Xeon)"}, {"method": "r²SCAN0", "program": "our DFT code", "values": {"volume": 35.83, "a": 4.171, "c": 7.137}, "minus_measured": {"volume": 1.76, "a": 0.011, "c": 0.317}, "volume_above_measured_percent": 5.2, "magnetic_order": "antiferromagnetic, undecided", "vCPU_hours": 12, "longest_run": "Our DFT code, r²SCAN0 single point (12 atoms, 48 k-points, spin-polarised): 13 min on 32 vCPUs (AMD EPYC)"}, {"method": "r²SCANh", "program": "our DFT code", "values": {"volume": 35.67, "a": 4.162, "c": 7.135}, "minus_measured": {"volume": 1.6, "a": 0.002, "c": 0.315}, "volume_above_measured_percent": 4.7, "magnetic_order": "antiferromagnetic, undecided", "vCPU_hours": 6.3, "longest_run": "Our DFT code, r²SCANh single point (12 atoms, 48 k-points, spin-polarised): 5.8 min on 32 vCPUs (AMD EPYC)"}]}, "without_a_value": [{"methods": ["AM05 in VASP", "OFR2 in VASP"], "why": "It gave no result. The electrons did not reach self-consistency."}, {"methods": ["r²SCAN-L in VASP"], "why": "Our set-up doesn't run it."}], "notes_on_the_results": {"notes_on_several_methods": [{"methods": ["BLYP", "revPBE", "revTPSS", "B3LYP"], "note": "Its relaxation moved far from the starting structure, so its bonding may differ from the real crystal's."}, {"methods": ["BLYP", "revPBE", "RPBE", "B3LYP"], "note": "Its layers, chains or molecules are all but unbound in this functional, so its volume probably depends on where the relaxation stopped."}, {"methods": ["PBE+D3", "revPBE+D3", "r²SCAN+D3", "HSE06+D3"], "note": "D3's coefficients change steeply with this crystal's size, which may have given it a false cell, energy, modulus or magnetic order."}]}}